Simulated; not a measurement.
{"formula": "Te", "space_group": "P3_121", "property": "permittivity and refractive index", "units": {}, "notes": ["A static permittivity can change greatly with temperature where a phonon is soft.", "An index that is measured with visible or near-infrared light lies above its long-wavelength limit, and the more so the nearer the light is to the gap.", "The starting structure is a measured one from the Crystallography Open Database, with 3 atoms in the primitive cell.", "A method without structure_from relaxed the crystal itself. Its time sums all of its runs on this crystal, with any search of magnetic orders. A method with structure_from starts from that ground state, whose runs its time leaves out, and so does one with relaxed_again_from, which then relaxes the crystal by its own method. Runs on elements and free atoms, which many crystals share, are mostly left out too. Machines differ, so like runs' times can differ severalfold. K-points are counted before symmetry."], "measured": [{"quantity": "static permittivity along c", "value": 54, "conditions": "along c", "source": "quoted by Cheng et al., arXiv:1904.01927, 2019"}, {"quantity": "static permittivity in the basal plane", "value": 33, "conditions": "in the basal plane", "source": "quoted by Cheng et al., arXiv:1904.01927, 2019"}, {"quantity": "electronic permittivity in the basal plane", "value": 23, "conditions": "in the basal plane", "source": "quoted by KnowledgeDoor's Elements Handbook"}, {"quantity": "refractive index along c", "value": 6.246, "conditions": "for light of 10 μm polarised along c, at room temperature", "source": "quoted by Durvasula and Murarka, GACIAC HB-84-01, 1984"}, {"quantity": "refractive index in the basal plane", "value": 4.796, "conditions": "for light of 10 μm polarised in the basal plane, at room temperature", "source": "quoted by Durvasula and Murarka, GACIAC HB-84-01, 1984"}], "calculated": {"hybrid functionals": [{"method": "r²SCAN+rVV10 with independent particles and HSE06's gap", "program": "dft", "structure_from": "r²SCAN+rVV10", "calculation": "an absorption spectrum", "qualified_as": {"electronic permittivity": "a mean over directions", "refractive index": "at long wavelengths; a mean over directions"}, "values": {"electronic permittivity": 28.9, "refractive index": 5.38}, "vCPU_hours": 0.34, "longest_run": "r²SCAN+rVV10 single point with independent-particle optics (3 atoms, 384 k-points, 19 empty bands): 3.7 min on 4 vCPUs (Intel Xeon)"}]}}